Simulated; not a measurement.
{"formula": "HfC", "space_group": "Fm-3m", "property": "formation and cohesive energy", "units": {"formation energy": "eV per atom", "cohesive energy": "eV per atom"}, "notes": ["A measured enthalpy of formation is usually for about 298 K, and from the elements in their standard states. It includes zero-point motion and the heat that the compound and its elements take up from 0 K, which a calculated formation energy leaves out.", "The starting structure is a calculated one from the Materials Project, with 2 atoms in the primitive cell.", "A method without structure_from relaxed the crystal itself. Its time sums all of its runs on this crystal, with any search of magnetic orders. A method with structure_from starts from that ground state, whose runs its time leaves out, and so does one with relaxed_again_from, which then relaxes the crystal by its own method. Runs on elements and free atoms, which many crystals share, are mostly left out too. Machines differ, so like runs' times can differ severalfold. K-points are counted before symmetry."], "notes_on_several_methods": [{"methods": ["r²SCAN in our DFT code", "r²SCAN in VASP 6.6.1", "r²SCAN+rVV10", "r²SCAN+rVV10, corrected for spin–orbit coupling", "r²SCAN, corrected for spin–orbit coupling"], "note": "In tests, the formation energies of hafnium's oxides and nitrides differed by up to 0.07 eV per atom between programs that used the same functional."}], "measured": [{"quantity": "enthalpy of formation", "value": -1.078, "conditions": "give or take 0.041, at 298 K, by combustion calorimetry, taken here to be of the form with space group Fm-3m", "source": "quoted by Ushakov et al., Materials, 2019"}, {"quantity": "cohesive energy", "value": 8.0, "conditions": "as an enthalpy, which we made from the first enthalpy of formation above and the elements' measured enthalpies of atomisation at 298 K", "source": "for the elements, Li, A Compendium of Geochemistry, 2000, Table I-2, mostly from the NBS tables of 1982; Cox et al., CODATA Key Values for Thermodynamics, 1989", "remark": "Vibrations, and the free atoms' spin–orbit coupling, usually put such a value below the cohesive energy that is calculated without them, most of all with light or with heavy elements."}], "calculated": {"learned potentials": [{"method": "MACE-MPA-0 (a learned potential that was trained on PBE), at its own relaxed structure and not DFT's", "program": "UPET 0.3.1; MACE 0.3.16; ASE 3.30", "values": {"formation energy": -0.957}, "minus_measured": {"formation energy": 0.121}, "vCPU_hours": 0.16, "longest_run": "The learned potentials MACE-MPA-0, PET-MAD, PET-OMat and PET-OMATPES, relaxation in each (38 atoms): 35 s on 4 vCPUs (AMD EPYC)", "time_is_shared_with": ["PET-MAD", "PET-OMATPES", "PET-OMat"]}, {"method": "PET-MAD (a learned potential that was trained on r²SCAN), at its own relaxed structure and not DFT's", "program": "UPET 0.3.1; MACE 0.3.16; ASE 3.30", "values": {"formation energy": -1.075}, "minus_measured": {"formation energy": 0.003}, "vCPU_hours": 0.16, "longest_run": "The learned potentials MACE-MPA-0, PET-MAD, PET-OMat and PET-OMATPES, relaxation in each (38 atoms): 35 s on 4 vCPUs (AMD EPYC)", "time_is_shared_with": ["PET-OMATPES", "PET-OMat", "MACE-MPA-0"]}, {"method": "PET-OMat (a learned potential that was trained on PBE), at its own relaxed structure and not DFT's", "program": "UPET 0.3.1; MACE 0.3.16; ASE 3.30", "values": {"formation energy": -0.953}, "minus_measured": {"formation energy": 0.125}, "vCPU_hours": 0.16, "longest_run": "The learned potentials MACE-MPA-0, PET-MAD, PET-OMat and PET-OMATPES, relaxation in each (38 atoms): 35 s on 4 vCPUs (AMD EPYC)", "time_is_shared_with": ["PET-MAD", "PET-OMATPES", "MACE-MPA-0"]}, {"method": "PET-OMATPES (a learned potential that was trained on r²SCAN), at its own relaxed structure and not DFT's", "program": "UPET 0.3.1; MACE 0.3.16; ASE 3.30", "values": {"formation energy": -1.124}, "minus_measured": {"formation energy": -0.046}, "vCPU_hours": 0.16, "longest_run": "The learned potentials MACE-MPA-0, PET-MAD, PET-OMat and PET-OMATPES, relaxation in each (38 atoms): 35 s on 4 vCPUs (AMD EPYC)", "time_is_shared_with": ["PET-MAD", "PET-OMat", "MACE-MPA-0"]}], "the local density approximation": [{"method": "LDA", "program": "our DFT code", "notes": ["Its PAW files were made for PBE, and in tests two programs' LDA formation energies typically differed by 0.01 eV per atom, and by 0.02 in oxides."], "values": {"formation energy": -1.018}, "minus_measured": {"formation energy": 0.06}, "vCPU_hours": 0.017, "longest_run": "Our DFT code, LDA relaxation (2 atoms, 21×21×21 k-mesh, 4 steps): 5 s on 4 vCPUs (AMD EPYC)"}], "GGAs": [{"method": "BLYP", "program": "our DFT code", "values": {"formation energy": -0.899}, "minus_measured": {"formation energy": 0.179}, "vCPU_hours": 0.019, "longest_run": "Our DFT code, BLYP relaxation (2 atoms, 20×20×20 k-mesh, 4 steps): 5 s on 4 vCPUs (AMD EPYC)"}, {"method": "PBE", "program": "VASP 6.6.1", "values": {"formation energy": -0.917}, "minus_measured": {"formation energy": 0.161}}, {"method": "PBE", "program": "our DFT code", "values": {"formation energy": -0.918}, "minus_measured": {"formation energy": 0.16}, "vCPU_hours": 0.024, "longest_run": "Our DFT code, PBE relaxation (2 atoms, 20×20×20 k-mesh, 4 steps): 7 s on 4 vCPUs (AMD EPYC)"}, {"method": "PBEsol", "program": "our DFT code", "values": {"formation energy": -0.995}, "minus_measured": {"formation energy": 0.083}, "vCPU_hours": 0.017, "longest_run": "Our DFT code, PBEsol relaxation (2 atoms, 20×20×20 k-mesh, 4 steps): 4 s on 4 vCPUs (AMD EPYC)"}, {"method": "PBEsol", "program": "VASP 6.6.1", "values": {"formation energy": -0.992}, "minus_measured": {"formation energy": 0.086}}, {"method": "revPBE", "program": "our DFT code", "values": {"formation energy": -0.885}, "minus_measured": {"formation energy": 0.193}, "vCPU_hours": 0.02, "longest_run": "Our DFT code, revPBE relaxation (2 atoms, 20×20×20 k-mesh, 4 steps): 6 s on 4 vCPUs (AMD EPYC)"}, {"method": "RPBE", "program": "our DFT code", "values": {"formation energy": -0.874}, "minus_measured": {"formation energy": 0.204}, "vCPU_hours": 0.017, "longest_run": "Our DFT code, RPBE relaxation (2 atoms, 15×15×15 k-mesh, 5 steps): 4 s on 4 vCPUs (AMD EPYC)"}], "GGAs with dispersion forces": [{"method": "BEEF-vdW", "program": "VASP 6.6.1", "values": {"formation energy": -0.915}, "minus_measured": {"formation energy": 0.163}}, {"method": "optB86b-vdW", "program": "VASP 6.6.1", "values": {"formation energy": -1.034}, "minus_measured": {"formation energy": 0.044}}, {"method": "optB88-vdW", "program": "VASP 6.6.1", "values": {"formation energy": -1.028}, "minus_measured": {"formation energy": 0.05}}, {"method": "PBE+D3", "program": "our DFT code", "values": {"formation energy": -0.982}, "minus_measured": {"formation energy": 0.096}, "vCPU_hours": 0.028, "longest_run": "Our DFT code, PBE+D3 relaxation (2 atoms, 20×20×20 k-mesh, 4 steps): 7 s on 4 vCPUs (AMD EPYC)"}, {"method": "rev-vdW-DF2", "program": "VASP 6.6.1", "values": {"formation energy": -1.021}, "minus_measured": {"formation energy": 0.057}}, {"method": "revPBE+D3", "program": "our DFT code", "values": {"formation energy": -1.013}, "minus_measured": {"formation energy": 0.065}, "vCPU_hours": 0.021, "longest_run": "Our DFT code, revPBE+D3 relaxation (2 atoms, 20×20×20 k-mesh, 4 steps): 5 s on 4 vCPUs (AMD EPYC)"}, {"method": "rVV10", "program": "VASP 6.6.1", "values": {"formation energy": -0.862}, "minus_measured": {"formation energy": 0.216}}, {"method": "vdW-DF-cx", "program": "VASP 6.6.1", "values": {"formation energy": -1.055}, "minus_measured": {"formation energy": 0.023}}, {"method": "vdW-DF2", "program": "VASP 6.6.1", "values": {"formation energy": -0.848}, "minus_measured": {"formation energy": 0.23}}, {"method": "vdW-DF3-opt2", "program": "VASP 6.6.1", "values": {"formation energy": -1.024}, "minus_measured": {"formation energy": 0.054}}, {"method": "BEEF-vdW, with its ensemble's spread", "program": "VASP 6.6.1", "relaxed_again_from": "r²SCAN", "uncertainty_of_the_calculation": {"formation energy": 0.2}, "values": {"formation energy": -0.915}, "minus_measured": {"formation energy": 0.163}}], "meta-GGAs": [{"method": "LAK", "program": "VASP 6.6.1", "values": {"formation energy": -0.963}, "minus_measured": {"formation energy": 0.115}}, {"method": "MS2", "program": "VASP 6.6.1", "values": {"formation energy": -0.95}, "minus_measured": {"formation energy": 0.128}}, {"method": "OFR2", "program": "VASP 6.6.1", "notes": ["In our tests this functional took one or more elements, which it isn't run on, to energies that seem too low by over 0.1 eV per atom. A compound could do the same."], "values": {"formation energy": -1.074}, "minus_measured": {"formation energy": 0.004}}, {"method": "revTPSS", "program": "VASP 6.6.1", "notes": ["In our tests this functional took one or more elements, which it isn't run on, to energies that seem too low by over 0.1 eV per atom. A compound could do the same."], "values": {"formation energy": -1.068}, "minus_measured": {"formation energy": 0.01}}, {"method": "r²SCAN", "program": "our DFT code", "values": {"formation energy": -1.086, "cohesive energy": 8.07}, "minus_measured": {"formation energy": -0.008, "cohesive energy": 0.07}, "vCPU_hours": 0.046, "longest_run": "Our DFT code, r²SCAN relaxation (2 atoms, 20×20×20 k-mesh, 4 steps): 12 s on 4 vCPUs (Intel Xeon)"}, {"method": "r²SCAN", "program": "VASP 6.6.1", "values": {"formation energy": -1.097, "cohesive energy": 8.12}, "minus_measured": {"formation energy": -0.019, "cohesive energy": 0.12}}, {"method": "r²SCAN", "program": "ABINIT 10.8.3", "values": {"formation energy": -1.096}, "minus_measured": {"formation energy": -0.018}}, {"method": "r²SCAN+D3", "program": "our DFT code", "values": {"formation energy": -1.113}, "minus_measured": {"formation energy": -0.035}, "vCPU_hours": 0.029, "longest_run": "Our DFT code, r²SCAN+D3 relaxation (2 atoms, 20×20×20 k-mesh, 4 steps): 8 s on 4 vCPUs (AMD EPYC)"}, {"method": "r²SCAN+D4", "program": "our DFT code", "values": {"formation energy": -1.106}, "minus_measured": {"formation energy": -0.028}, "vCPU_hours": 0.028, "longest_run": "Our DFT code, r²SCAN+D4 relaxation (2 atoms, 20×20×20 k-mesh, 4 steps): 8 s on 4 vCPUs (AMD EPYC)"}, {"method": "r²SCAN+rVV10", "program": "our DFT code", "values": {"formation energy": -1.122, "cohesive energy": 8.32}, "minus_measured": {"formation energy": -0.044, "cohesive energy": 0.32}, "vCPU_hours": 0.033, "longest_run": "Our DFT code, r²SCAN+rVV10 relaxation (2 atoms, 20×20×20 k-mesh, 4 steps): 8 s on 4 vCPUs (AMD EPYC)"}, {"method": "r²SCAN-L", "program": "VASP 6.6.1", "notes": ["In our tests this functional took one or more elements, which it isn't run on, to energies that seem too low by over 0.1 eV per atom. A compound could do the same."], "values": {"formation energy": -1.006}, "minus_measured": {"formation energy": 0.072}}, {"method": "SCAN", "program": "VASP 6.6.1", "values": {"formation energy": -1.001}, "minus_measured": {"formation energy": 0.077}}, {"method": "r²SCAN+rVV10, corrected for spin–orbit coupling", "program": "our DFT code", "structure_from": "r²SCAN+rVV10", "spin_orbit_shift_from": {"formation energy": "r²SCAN+rVV10+SOC in our DFT code", "cohesive energy": "r²SCAN+rVV10+SOC in our DFT code"}, "values": {"formation energy": -1.124}, "minus_measured": {"formation energy": -0.046}, "vCPU_hours": 0.016, "longest_run": "Our DFT code, r²SCAN+rVV10+SOC single point with density of states (2 atoms, 5,488 k-points): 14 s on 4 vCPUs (AMD EPYC)"}, {"method": "r²SCAN, corrected for spin–orbit coupling", "program": "our DFT code", "structure_from": "r²SCAN", "spin_orbit_shift_from": {"formation energy": "r²SCAN+SOC in our DFT code", "cohesive energy": "r²SCAN+SOC in our DFT code"}, "values": {"formation energy": -1.087}, "minus_measured": {"formation energy": -0.009}, "vCPU_hours": 0.011, "longest_run": "Our DFT code, r²SCAN+SOC single point with density of states (2 atoms, 5,488 k-points): 10 s on 4 vCPUs (AMD EPYC)"}], "hybrid functionals": [{"method": "B3LYP", "program": "our DFT code", "values": {"formation energy": -0.995}, "minus_measured": {"formation energy": 0.083}, "vCPU_hours": 0.85, "longest_run": "Our DFT code, B3LYP relaxation (2 atoms, 12×12×12 k-mesh, 5 steps): 3.0 min on 16 vCPUs (Intel Xeon)"}, {"method": "HSE06", "program": "our DFT code", "values": {"formation energy": -1.028}, "minus_measured": {"formation energy": 0.05}, "vCPU_hours": 0.25, "longest_run": "Our DFT code, HSE06 relaxation (2 atoms, 12×12×12 k-mesh, 2 steps): 44 s on 16 vCPUs (AMD EPYC)"}, {"method": "HSE06", "program": "VASP 6.6.1", "values": {"formation energy": -1.021}, "minus_measured": {"formation energy": 0.057}}, {"method": "HSE06+D3", "program": "our DFT code", "values": {"formation energy": -1.113}, "minus_measured": {"formation energy": -0.035}, "vCPU_hours": 1.7, "longest_run": "Our DFT code, HSE06+D3 relaxation (2 atoms, 12×12×12 k-mesh, 5 steps): 6.1 min on 16 vCPUs (AMD EPYC)"}, {"method": "HSEsol", "program": "our DFT code", "values": {"formation energy": -1.074}, "minus_measured": {"formation energy": 0.004}, "vCPU_hours": 1.0, "longest_run": "Our DFT code, HSEsol relaxation (2 atoms, 12×12×12 k-mesh, 5 steps): 3.7 min on 16 vCPUs (AMD EPYC)"}, {"method": "PBE0", "program": "our DFT code", "values": {"formation energy": -1.025}, "minus_measured": {"formation energy": 0.053}, "vCPU_hours": 0.38, "longest_run": "Our DFT code, PBE0 relaxation (2 atoms, 12×12×12 k-mesh, 4 steps): 76 s on 16 vCPUs (AMD EPYC)"}, {"method": "r²SCAN0", "program": "our DFT code", "values": {"formation energy": -1.123}, "minus_measured": {"formation energy": -0.045}, "vCPU_hours": 0.38, "longest_run": "Our DFT code, r²SCAN0 relaxation (2 atoms, 12×12×12 k-mesh, 4 steps): 77 s on 16 vCPUs (AMD EPYC)"}, {"method": "r²SCANh", "program": "our DFT code", "values": {"formation energy": -1.102}, "minus_measured": {"formation energy": -0.024}, "vCPU_hours": 0.77, "longest_run": "Our DFT code, r²SCANh relaxation (2 atoms, 12×12×12 k-mesh, 4 steps): 2.7 min on 16 vCPUs (AMD EPYC)"}, {"method": "HSE06, corrected for spin–orbit coupling", "program": "our DFT code", "structure_from": "HSE06", "spin_orbit_shift_from": {"formation energy": "r²SCAN+SOC in our DFT code"}, "values": {"formation energy": -1.029}, "minus_measured": {"formation energy": 0.049}, "vCPU_hours": 0.016, "longest_run": "Our DFT code, r²SCAN+SOC single point with density of states (2 atoms, 5,488 k-points): 14 s on 4 vCPUs (AMD EPYC)"}], "the RPA": [{"method": "RPA", "program": "VASP 6.6.1", "structure_from": "r²SCAN", "uncertainty_of_the_calculation": {"formation energy": 0.03, "cohesive energy": 0.14}, "notes": ["The RPA's orbitals, r²SCAN's and not PBEsol's, were chosen here partly because they matched measured energies and volumes slightly better, in tests that may have included this crystal."], "values": {"formation energy": -1.04, "cohesive energy": 7.77}, "minus_measured": {"formation energy": 0.04, "cohesive energy": -0.23}}]}, "without_a_value": [{"methods": ["AM05 in VASP"], "why": "It ran, and gave no value of this that we count. Its report says: Elemental C couldn't be calculated in AM05, so there is no formation energy."}, {"methods": ["AFQMC on cohesion, on r²SCAN in our DFT code"], "why": "Our set-up doesn't run it: AFQMC isn't set up for Hf, for want of an atomic dataset with which its Hartree–Fock and RPA parts are known to be sound."}, {"methods": ["diffusion Monte Carlo on cohesion, on r²SCAN in our DFT code"], "why": "Our set-up doesn't run it: This tool has no energy for a free atom of Hf."}]}